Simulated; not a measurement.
{"formula": "BaI2", "space_group": "Pnma", "property": "formation and cohesive energy", "units": {"formation energy": "eV per atom", "cohesive energy": "eV per atom"}, "notes": ["A measured enthalpy of formation is usually for about 298 K, and from the elements in their standard states. It includes zero-point motion and the heat that the compound and its elements take up from 0 K, which a calculated formation energy leaves out.", "The measured volume is a single paper's, mostly at room temperature, and other papers' can differ from it by 1 or 2%.", "The starting structure is a measured one from the Crystallography Open Database, with 12 atoms in the primitive cell.", "A method without structure_from relaxed the crystal itself. Its time sums all of its runs on this crystal, with any search of magnetic orders. A method with structure_from starts from that ground state, whose runs its time leaves out, and so does one with relaxed_again_from, which then relaxes the crystal by its own method. Runs on elements and free atoms, which many crystals share, are mostly left out too. Machines differ, so like runs' times can differ severalfold. K-points are counted before symmetry."], "measured": [{"quantity": "enthalpy of formation", "value": -2.092, "conditions": "at 298 K, by solution calorimetry, taken here to be of the form with space group Pnma", "source": "assessed by Chase et al., Journal of Physical and Chemical Reference Data, 1975"}, {"quantity": "cohesive energy", "value": 3.47, "conditions": "as an enthalpy, which we made from the first enthalpy of formation above and the elements' measured enthalpies of atomisation at 298 K", "source": "for the elements, McBride et al., NASA Glenn Coefficients for Calculating Thermodynamic Properties of Individual Species, 2002; Cox et al., CODATA Key Values for Thermodynamics, 1989", "remark": "Vibrations, and the free atoms' spin–orbit coupling, usually put such a value below the cohesive energy that is calculated without them, most of all with light or with heavy elements."}], "calculated": {"learned potentials": [{"method": "MACE-MPA-0 (a learned potential that was trained on PBE), at its own relaxed structure and not DFT's", "program": "UPET 0.3.1; MACE 0.3.16; ASE 3.30", "values": {"formation energy": -1.798}, "minus_measured": {"formation energy": 0.294}, "vCPU_hours": 0.33, "longest_run": "The learned potentials MACE-MPA-0, PET-MAD, PET-OMat and PET-OMATPES, relaxation in each (32 atoms): 46 s on 4 vCPUs (Intel Xeon)", "time_is_shared_with": ["PET-MAD", "PET-OMATPES", "PET-OMat"]}, {"method": "PET-MAD (a learned potential that was trained on r²SCAN), at its own relaxed structure and not DFT's", "program": "UPET 0.3.1; MACE 0.3.16; ASE 3.30", "values": {"formation energy": -2.116}, "minus_measured": {"formation energy": -0.024}, "vCPU_hours": 0.33, "longest_run": "The learned potentials MACE-MPA-0, PET-MAD, PET-OMat and PET-OMATPES, relaxation in each (32 atoms): 46 s on 4 vCPUs (Intel Xeon)", "time_is_shared_with": ["PET-OMATPES", "PET-OMat", "MACE-MPA-0"]}, {"method": "PET-OMat (a learned potential that was trained on PBE), at its own relaxed structure and not DFT's", "program": "UPET 0.3.1; MACE 0.3.16; ASE 3.30", "values": {"formation energy": -1.797}, "minus_measured": {"formation energy": 0.295}, "vCPU_hours": 0.33, "longest_run": "The learned potentials MACE-MPA-0, PET-MAD, PET-OMat and PET-OMATPES, relaxation in each (32 atoms): 46 s on 4 vCPUs (Intel Xeon)", "time_is_shared_with": ["PET-MAD", "PET-OMATPES", "MACE-MPA-0"]}, {"method": "PET-OMATPES (a learned potential that was trained on r²SCAN), at its own relaxed structure and not DFT's", "program": "UPET 0.3.1; MACE 0.3.16; ASE 3.30", "values": {"formation energy": -2.136}, "minus_measured": {"formation energy": -0.044}, "vCPU_hours": 0.33, "longest_run": "The learned potentials MACE-MPA-0, PET-MAD, PET-OMat and PET-OMATPES, relaxation in each (32 atoms): 46 s on 4 vCPUs (Intel Xeon)", "time_is_shared_with": ["PET-MAD", "PET-OMat", "MACE-MPA-0"]}], "the local density approximation": [{"method": "LDA", "program": "our DFT code", "notes": ["Its PAW files were made for PBE, and in tests two programs' LDA formation energies typically differed by 0.01 eV per atom, and by 0.02 in oxides."], "values": {"formation energy": -1.846}, "minus_measured": {"formation energy": 0.246}, "volume_above_measured_percent": -8.6, "vCPU_hours": 0.094, "longest_run": "Our DFT code, LDA relaxation (12 atoms, 24 k-points, 7 steps): 24 s on 4 vCPUs (AMD EPYC)"}], "GGAs": [{"method": "AM05", "program": "VASP 6.6.1", "values": {"formation energy": -1.781}, "minus_measured": {"formation energy": 0.311}, "volume_above_measured_percent": -0.1}, {"method": "BLYP", "program": "our DFT code", "values": {"formation energy": -1.872}, "minus_measured": {"formation energy": 0.22}, "volume_above_measured_percent": 17.6, "vCPU_hours": 0.12, "longest_run": "Our DFT code, BLYP relaxation (12 atoms, 24 k-points, 8 steps): 22 s on 4 vCPUs (AMD EPYC)"}, {"method": "PBE", "program": "VASP 6.6.1", "values": {"formation energy": -1.815}, "minus_measured": {"formation energy": 0.277}, "volume_above_measured_percent": 4.3}, {"method": "PBE", "program": "our DFT code", "values": {"formation energy": -1.82}, "minus_measured": {"formation energy": 0.272}, "volume_above_measured_percent": 4.3, "vCPU_hours": 0.093, "longest_run": "Our DFT code, PBE single point with band energies (12 atoms, 24 k-points, bands at 59 k-points): 20 s on 4 vCPUs (AMD EPYC)"}, {"method": "PBEsol", "program": "our DFT code", "values": {"formation energy": -1.825}, "minus_measured": {"formation energy": 0.267}, "volume_above_measured_percent": -4.4, "vCPU_hours": 0.083, "longest_run": "Our DFT code, PBEsol single point with band energies (12 atoms, 24 k-points, bands at 58 k-points): 18 s on 4 vCPUs (AMD EPYC)"}, {"method": "PBEsol", "program": "VASP 6.6.1", "values": {"formation energy": -1.82}, "minus_measured": {"formation energy": 0.272}, "volume_above_measured_percent": -4.3}, {"method": "revPBE", "program": "our DFT code", "values": {"formation energy": -1.787}, "minus_measured": {"formation energy": 0.305}, "volume_above_measured_percent": 13.5, "vCPU_hours": 0.13, "longest_run": "Our DFT code, revPBE relaxation (12 atoms, 24 k-points, 8 steps): 23 s on 4 vCPUs (AMD EPYC)"}, {"method": "RPBE", "program": "our DFT code", "caution": "Some of these results are doubtful; see the notes after them.", "values": {"formation energy": -1.786}, "minus_measured": {"formation energy": 0.306}, "volume_above_measured_percent": 17.4, "vCPU_hours": 0.12, "longest_run": "Our DFT code, RPBE single point with band energies (12 atoms, 16 k-points, bands at 42 k-points): 23 s on 4 vCPUs (AMD EPYC)", "notes_on_the_results": {"notes": ["Its relaxation moved far from the starting structure, so its bonding may differ from the real crystal's."]}}], "GGAs with dispersion forces": [{"method": "BEEF-vdW", "program": "VASP 6.6.1", "values": {"formation energy": -1.881}, "minus_measured": {"formation energy": 0.211}, "volume_above_measured_percent": 6.8}, {"method": "optB86b-vdW", "program": "VASP 6.6.1", "values": {"formation energy": -1.883}, "minus_measured": {"formation energy": 0.209}, "volume_above_measured_percent": -2.2}, {"method": "optB88-vdW", "program": "VASP 6.6.1", "values": {"formation energy": -1.918}, "minus_measured": {"formation energy": 0.174}, "volume_above_measured_percent": -0.4}, {"method": "PBE+D3", "program": "our DFT code", "values": {"formation energy": -1.862}, "minus_measured": {"formation energy": 0.23}, "volume_above_measured_percent": -2.3, "vCPU_hours": 0.087, "longest_run": "Our DFT code, PBE+D3 single point with band energies (12 atoms, 24 k-points, bands at 58 k-points): 21 s on 4 vCPUs (AMD EPYC)"}, {"method": "rev-vdW-DF2", "program": "VASP 6.6.1", "values": {"formation energy": -1.873}, "minus_measured": {"formation energy": 0.219}, "volume_above_measured_percent": -1.8}, {"method": "revPBE+D3", "program": "our DFT code", "values": {"formation energy": -1.877}, "minus_measured": {"formation energy": 0.215}, "volume_above_measured_percent": -2.3, "vCPU_hours": 0.087, "longest_run": "Our DFT code, revPBE+D3 single point with band energies (12 atoms, 24 k-points, bands at 58 k-points): 19 s on 4 vCPUs (AMD EPYC)"}, {"method": "rVV10", "program": "VASP 6.6.1", "values": {"formation energy": -1.851}, "minus_measured": {"formation energy": 0.241}, "volume_above_measured_percent": 0.9}, {"method": "vdW-DF-cx", "program": "VASP 6.6.1", "values": {"formation energy": -1.872}, "minus_measured": {"formation energy": 0.22}, "volume_above_measured_percent": -3.9}, {"method": "vdW-DF2", "program": "VASP 6.6.1", "values": {"formation energy": -1.93}, "minus_measured": {"formation energy": 0.162}, "volume_above_measured_percent": 9.9}, {"method": "vdW-DF3-opt2", "program": "VASP 6.6.1", "values": {"formation energy": -1.87}, "minus_measured": {"formation energy": 0.222}, "volume_above_measured_percent": -2.8}, {"method": "BEEF-vdW, with its ensemble's spread", "program": "VASP 6.6.1", "relaxed_again_from": "r²SCAN+rVV10", "uncertainty_of_the_calculation": {"formation energy": 0.1}, "values": {"formation energy": -1.881}, "minus_measured": {"formation energy": 0.211}}], "meta-GGAs": [{"method": "LAK", "program": "VASP 6.6.1", "values": {"formation energy": -2.014}, "minus_measured": {"formation energy": 0.078}, "volume_above_measured_percent": 6.4}, {"method": "MS2", "program": "VASP 6.6.1", "values": {"formation energy": -1.928}, "minus_measured": {"formation energy": 0.164}, "volume_above_measured_percent": 1.4}, {"method": "revTPSS", "program": "VASP 6.6.1", "notes": ["In our tests this functional took one or more elements, which it isn't run on, to energies that seem too low by over 0.1 eV per atom. A compound could do the same."], "values": {"formation energy": -1.919}, "minus_measured": {"formation energy": 0.173}, "volume_above_measured_percent": 0.6}, {"method": "r²SCAN", "program": "our DFT code", "values": {"formation energy": -2.09, "cohesive energy": 3.61}, "minus_measured": {"formation energy": 0.002, "cohesive energy": 0.14}, "volume_above_measured_percent": 2.5, "vCPU_hours": 0.25, "longest_run": "Our DFT code, r²SCAN single point with band energies (12 atoms, 24 k-points, bands at 59 k-points): 34 s on 16 vCPUs (Intel Xeon)"}, {"method": "r²SCAN", "program": "VASP 6.6.1", "values": {"formation energy": -2.088, "cohesive energy": 3.6}, "minus_measured": {"formation energy": 0.004, "cohesive energy": 0.13}, "volume_above_measured_percent": 2.5}, {"method": "r²SCAN", "program": "ABINIT 10.8.3", "values": {"formation energy": -2.08}, "minus_measured": {"formation energy": 0.012}, "volume_above_measured_percent": 3.3}, {"method": "r²SCAN+D3", "program": "our DFT code", "values": {"formation energy": -2.106}, "minus_measured": {"formation energy": -0.014}, "volume_above_measured_percent": -0.1, "vCPU_hours": 0.2, "longest_run": "Our DFT code, r²SCAN+D3 relaxation (12 atoms, 90 k-points, 2 steps): 21 s on 16 vCPUs (Intel Xeon)"}, {"method": "r²SCAN+D4", "program": "our DFT code", "values": {"formation energy": -2.101}, "minus_measured": {"formation energy": -0.009}, "volume_above_measured_percent": 0.7, "vCPU_hours": 0.12, "longest_run": "Our DFT code, r²SCAN+D4 relaxation (12 atoms, 24 k-points, 5 steps): 18 s on 4 vCPUs (AMD EPYC)"}, {"method": "r²SCAN+rVV10", "program": "our DFT code", "values": {"formation energy": -2.097, "cohesive energy": 3.81}, "minus_measured": {"formation energy": -0.005, "cohesive energy": 0.34}, "volume_above_measured_percent": -1.0, "vCPU_hours": 0.21, "longest_run": "Our DFT code, r²SCAN+rVV10 single point (12 atoms, 24 k-points, spin-polarised): 20 s on 4 vCPUs (AMD EPYC)"}, {"method": "r²SCAN-L", "program": "VASP 6.6.1", "notes": ["In our tests this functional took one or more elements, which it isn't run on, to energies that seem too low by over 0.1 eV per atom. A compound could do the same."], "values": {"formation energy": -2.003}, "minus_measured": {"formation energy": 0.089}, "volume_above_measured_percent": 1.3}, {"method": "SCAN", "program": "VASP 6.6.1", "values": {"formation energy": -2.041}, "minus_measured": {"formation energy": 0.051}, "volume_above_measured_percent": 1.5}, {"method": "r²SCAN+rVV10, corrected for spin–orbit coupling", "program": "our DFT code", "structure_from": "r²SCAN+rVV10", "spin_orbit_shift_from": {"formation energy": "r²SCAN+rVV10+SOC in our DFT code", "cohesive energy": "r²SCAN+rVV10+SOC in our DFT code"}, "values": {"formation energy": -2.079}, "minus_measured": {"formation energy": 0.013}, "vCPU_hours": 0.12, "longest_run": "Our DFT code, r²SCAN+rVV10+SOC single point with band energies (12 atoms, 12 k-points, with a search for the band edges over many further k-points): 15 s on 16 vCPUs (AMD EPYC)"}, {"method": "r²SCAN, corrected for spin–orbit coupling", "program": "our DFT code", "structure_from": "r²SCAN", "spin_orbit_shift_from": {"formation energy": "r²SCAN+SOC in our DFT code", "cohesive energy": "r²SCAN+SOC in our DFT code"}, "values": {"formation energy": -2.072}, "minus_measured": {"formation energy": 0.02}, "vCPU_hours": 0.15, "longest_run": "Our DFT code, r²SCAN+SOC single point with band energies (12 atoms, 12 k-points, with a search for the band edges over many further k-points): 21 s on 16 vCPUs (AMD EPYC)"}], "hybrid functionals": [{"method": "B3LYP", "program": "our DFT code", "values": {"formation energy": -2.068}, "minus_measured": {"formation energy": 0.024}, "volume_above_measured_percent": 12.7, "vCPU_hours": 0.47, "longest_run": "Our DFT code, B3LYP relaxation (12 atoms, 8 k-points, 7 steps): 60 s on 16 vCPUs (AMD EPYC)"}, {"method": "HSE06", "program": "our DFT code", "values": {"formation energy": -2.021}, "minus_measured": {"formation energy": 0.071}, "volume_above_measured_percent": 3.0, "vCPU_hours": 0.45, "longest_run": "Our DFT code, HSE06 relaxation (12 atoms, 8 k-points, 5 steps): 30 s on 16 vCPUs (AMD EPYC)"}, {"method": "HSE06", "program": "VASP 6.6.1", "values": {"formation energy": -2.02}, "minus_measured": {"formation energy": 0.072}, "volume_above_measured_percent": 3.2}, {"method": "HSE06+D3", "program": "our DFT code", "values": {"formation energy": -2.096}, "minus_measured": {"formation energy": -0.004}, "volume_above_measured_percent": -5.3, "vCPU_hours": 0.44, "longest_run": "Our DFT code, HSE06+D3 relaxation (12 atoms, 8 k-points, 4 steps): 23 s on 16 vCPUs (AMD EPYC)"}, {"method": "HSEsol", "program": "our DFT code", "values": {"formation energy": -2.037}, "minus_measured": {"formation energy": 0.055}, "volume_above_measured_percent": -3.0, "vCPU_hours": 1.8, "longest_run": "Our DFT code, HSEsol relaxation (12 atoms, 8 k-points, 5 steps): 3.9 min on 16 vCPUs (AMD EPYC)"}, {"method": "PBE0", "program": "our DFT code", "values": {"formation energy": -2.049}, "minus_measured": {"formation energy": 0.043}, "volume_above_measured_percent": 2.7, "vCPU_hours": 0.44, "longest_run": "Our DFT code, PBE0 relaxation (12 atoms, 8 k-points, 5 steps): 37 s on 16 vCPUs (AMD EPYC)"}, {"method": "r²SCAN0", "program": "our DFT code", "values": {"formation energy": -2.215}, "minus_measured": {"formation energy": -0.123}, "volume_above_measured_percent": 1.8, "vCPU_hours": 0.65, "longest_run": "Our DFT code, r²SCAN0 relaxation (12 atoms, 8 k-points, 3 steps): 84 s on 16 vCPUs (Intel Xeon)"}, {"method": "r²SCANh", "program": "our DFT code", "values": {"formation energy": -2.144}, "minus_measured": {"formation energy": -0.052}, "volume_above_measured_percent": 2.3, "vCPU_hours": 0.35, "longest_run": "Our DFT code, r²SCAN relaxation (12 atoms, 24 k-points, 6 steps): 28 s on 4 vCPUs (AMD EPYC)"}, {"method": "HSE06, corrected for spin–orbit coupling", "program": "our DFT code", "structure_from": "HSE06", "spin_orbit_shift_from": {"formation energy": "r²SCAN+SOC in our DFT code"}, "values": {"formation energy": -2.004}, "minus_measured": {"formation energy": 0.088}, "vCPU_hours": 0.8, "longest_run": "Our DFT code, HSE06+SOC single point with band energies (12 atoms, 12 k-points, bands at 1 k-point): 76 s on 32 vCPUs (AMD EPYC)"}], "the RPA": [{"method": "RPA", "program": "VASP 6.6.1", "structure_from": "r²SCAN+rVV10", "uncertainty_of_the_calculation": {"formation energy": 0.03, "cohesive energy": 0.05}, "notes": ["The RPA's orbitals, r²SCAN's and not PBEsol's, were chosen here partly because they matched measured energies and volumes slightly better, in tests that may have included this crystal."], "values": {"formation energy": -2.11, "cohesive energy": 3.5}, "minus_measured": {"formation energy": -0.02, "cohesive energy": 0.03}}], "quantum Monte Carlo and coupled clusters": [{"method": "AFQMC", "program": "Our DFT code; VASP 6.6.1", "structure_from": "r²SCAN+rVV10", "uncertainty_of_the_calculation": {"cohesive energy": 0.12}, "notes": ["Our DFT code calculated the energy by auxiliary-field quantum Monte Carlo (AFQMC) for the structure that r²SCAN+rVV10 relaxed, in a supercell of 12 atoms at one k-point, with a basis made from PBEsol's orbitals. VASP carried it to the infinite crystal by the random-phase approximation (RPA) on Hartree–Fock orbitals."], "values": {"cohesive energy": 3.68}, "minus_measured": {"cohesive energy": 0.21}}, {"method": "diffusion Monte Carlo", "program": "QMCPACK 4.4.0; Quantum ESPRESSO 7.5", "structure_from": "r²SCAN+rVV10", "uncertainty_of_the_calculation": {"cohesive energy": 0.09}, "notes": ["Spin–orbit coupling, which is left out, lowers the free atoms by about 0.21 eV per atom, by measured or calculated levels, so the cohesive energy of BaI₂ is too high by up to about that much, here and in a functional alike."], "values": {"cohesive energy": 3.77}, "minus_measured": {"cohesive energy": 0.3}}]}, "without_a_value": [{"methods": ["OFR2 in VASP"], "why": "Our set-up doesn't run it."}]}